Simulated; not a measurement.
{"formula": "PtAs2", "space_group": "Pa-3", "property": "stiffness", "units": {"bulk modulus": "GPa", "hardness": "GPa"}, "notes": ["Crystals usually soften as they warm, so a modulus that is measured at room temperature tends to lie below the true one at 0 K.", "A hardness depends on the load, and on the sample's defects and grain size.", "The starting structure is a measured one from the Crystallography Open Database, with 12 atoms in the primitive cell.", "A method without structure_from relaxed the crystal itself. Its time sums all of its runs on this crystal, with any search of magnetic orders. A method with structure_from starts from that ground state, whose runs its time leaves out, and so does one with relaxed_again_from, which then relaxes the crystal by its own method. Runs on elements and free atoms, which many crystals share, are mostly left out too. Machines differ, so like runs' times can differ severalfold. K-points are counted before symmetry."], "measured": [{"quantity": "bulk modulus", "value": 224, "conditions": "by x-ray diffraction under pressure, on a powder", "source": "Wang et al., arXiv:2406.17050, 2024"}, {"quantity": "slope of the bulk modulus with pressure", "value": 3.62, "conditions": "by x-ray diffraction under pressure, on a powder", "source": "Wang et al., arXiv:2406.17050, 2024"}, {"quantity": "hardness", "value": 10.8, "conditions": "a mean Vickers hardness, under 0.98 N, by microindentation, on grains of the natural mineral", "source": "Young, thesis, 1961"}], "calculated": {"learned potentials": [{"method": "PET-MAD, Reuss's bound at 300 K, on a structure that the potential relaxed and DFT didn't", "program": "the learned potential PET-MAD", "relaxed_again_from": "r²SCAN", "calculation": "quasi-harmonic phonons in a learned potential", "values": {"bulk modulus": 126}, "details": {"bulk modulus": "and 131.5 at 0 K without vibrations"}, "minus_measured": {"bulk modulus": -98}, "vCPU_hours": 0.12, "longest_run": "The learned potential PET-MAD, relaxation, and quasi-harmonic phonons in supercells (12-atom unit cell): 97 s on 4 vCPUs (AMD EPYC)"}, {"method": "PET-OMAD, Reuss's bound at 300 K, on a structure that the potential relaxed and DFT didn't", "program": "the learned potential PET-OMAD", "relaxed_again_from": "r²SCAN", "calculation": "quasi-harmonic phonons in a learned potential", "values": {"bulk modulus": 134}, "details": {"bulk modulus": "and 139.1 at 0 K without vibrations"}, "minus_measured": {"bulk modulus": -90}, "vCPU_hours": 0.11, "longest_run": "The learned potential PET-OMAD, relaxation, and quasi-harmonic phonons in supercells (12-atom unit cell): 90 s on 4 vCPUs (AMD EPYC)"}, {"method": "PET-OMat, Reuss's bound at 300 K, on a structure that the potential relaxed and DFT didn't", "program": "the learned potential PET-OMat", "relaxed_again_from": "r²SCAN", "calculation": "quasi-harmonic phonons in a learned potential", "values": {"bulk modulus": 135}, "details": {"bulk modulus": "and 139.1 at 0 K without vibrations"}, "minus_measured": {"bulk modulus": -89}, "vCPU_hours": 0.11, "longest_run": "The learned potential PET-OMat, relaxation, and quasi-harmonic phonons in supercells (12-atom unit cell): 89 s on 4 vCPUs (AMD EPYC)"}], "the local density approximation": [{"method": "LDA", "program": "our DFT code", "structure_from": "LDA", "calculation": "small strains", "values": {"bulk modulus": 164}, "minus_measured": {"bulk modulus": -60}, "vCPU_hours": 1.0, "longest_run": "Our DFT code, LDA relaxation in a fixed cell for the elastic constants (12 atoms, 12×12×12 k-mesh, 4 steps): 2.6 min on 16 vCPUs (Intel Xeon)"}], "GGAs": [{"method": "AM05", "program": "VASP 6.6.1", "structure_from": "AM05", "calculation": "small strains", "values": {"bulk modulus": 155}, "minus_measured": {"bulk modulus": -69}}, {"method": "BLYP", "program": "our DFT code", "structure_from": "BLYP", "calculation": "small strains", "values": {"bulk modulus": 108}, "minus_measured": {"bulk modulus": -116}, "vCPU_hours": 1.3, "longest_run": "Our DFT code, BLYP relaxation in a fixed cell for the elastic constants (12 atoms, 11×11×11 k-mesh, 4 steps): 2.6 min on 16 vCPUs (Intel Xeon)"}, {"method": "PBE", "program": "our DFT code", "structure_from": "PBE", "calculation": "small strains", "values": {"bulk modulus": 136}, "minus_measured": {"bulk modulus": -88}, "vCPU_hours": 1.1, "longest_run": "Our DFT code, PBE relaxation in a fixed cell for the elastic constants (12 atoms, 11×11×11 k-mesh, 4 steps): 2.1 min on 16 vCPUs (Intel Xeon)"}, {"method": "PBEsol", "program": "our DFT code", "structure_from": "PBEsol", "calculation": "small strains", "values": {"bulk modulus": 156}, "minus_measured": {"bulk modulus": -68}, "vCPU_hours": 1.5, "longest_run": "Our DFT code, PBEsol relaxation in a fixed cell for the elastic constants (12 atoms, 12×12×12 k-mesh, 4 steps): 3.3 min on 16 vCPUs (Intel Xeon)"}, {"method": "PBEsol, Reuss's bound at 300 K, on the crystal relaxed again in that", "program": "Our DFT code; the learned potential PET-OMAD; the learned potential PET-MAD; the learned potential PET-OMat", "relaxed_again_from": "r²SCAN", "calculation": "quasi-harmonic phonons", "notes": ["Learned potentials only chose its wavevectors and screened its stability."], "values": {"bulk modulus": 150}, "details": {"bulk modulus": "and 154.7 at 0 K without vibrations"}, "minus_measured": {"bulk modulus": -74}, "vCPU_hours": 1.4, "longest_run": "Our DFT code, PBEsol single point (24 atoms, 64 k-points): 38 s on 16 vCPUs (AMD EPYC)"}, {"method": "revPBE", "program": "our DFT code", "structure_from": "revPBE", "calculation": "small strains", "values": {"bulk modulus": 130}, "minus_measured": {"bulk modulus": -94}, "vCPU_hours": 1.4, "longest_run": "Our DFT code, revPBE relaxation in a fixed cell for the elastic constants (12 atoms, 11×11×11 k-mesh, 4 steps): 3.4 min on 16 vCPUs (Intel Xeon)"}, {"method": "RPBE", "program": "our DFT code", "structure_from": "RPBE", "calculation": "small strains", "values": {"bulk modulus": 127}, "minus_measured": {"bulk modulus": -97}, "vCPU_hours": 1.7, "longest_run": "Our DFT code, RPBE relaxation in a fixed cell for the elastic constants (12 atoms, 11×11×11 k-mesh, 4 steps): 3.6 min on 16 vCPUs (Intel Xeon)"}], "GGAs with dispersion forces": [{"method": "BEEF-vdW", "program": "VASP 6.6.1", "structure_from": "BEEF-vdW", "calculation": "small strains", "values": {"bulk modulus": 120}, "minus_measured": {"bulk modulus": -104}}, {"method": "optB86b-vdW", "program": "VASP 6.6.1", "structure_from": "optB86b-vdW", "calculation": "small strains", "values": {"bulk modulus": 144}, "minus_measured": {"bulk modulus": -80}}, {"method": "optB88-vdW", "program": "VASP 6.6.1", "structure_from": "optB88-vdW", "calculation": "small strains", "values": {"bulk modulus": 133}, "minus_measured": {"bulk modulus": -91}}, {"method": "PBE+D3", "program": "our DFT code", "structure_from": "PBE+D3", "calculation": "small strains", "values": {"bulk modulus": 151}, "minus_measured": {"bulk modulus": -73}, "vCPU_hours": 1.7, "longest_run": "Our DFT code, PBE+D3 relaxation in a fixed cell for the elastic constants (12 atoms, 12×12×12 k-mesh, 4 steps): 4.0 min on 16 vCPUs (Intel Xeon)"}, {"method": "rev-vdW-DF2", "program": "VASP 6.6.1", "structure_from": "rev-vdW-DF2", "calculation": "small strains", "values": {"bulk modulus": 141}, "minus_measured": {"bulk modulus": -83}}, {"method": "revPBE+D3", "program": "our DFT code", "structure_from": "revPBE+D3", "calculation": "small strains", "values": {"bulk modulus": 159}, "minus_measured": {"bulk modulus": -65}, "vCPU_hours": 1.7, "longest_run": "Our DFT code, revPBE+D3 relaxation in a fixed cell for the elastic constants (12 atoms, 12×12×12 k-mesh, 4 steps): 3.5 min on 16 vCPUs (Intel Xeon)"}, {"method": "rVV10", "program": "VASP 6.6.1", "structure_from": "rVV10", "calculation": "small strains", "values": {"bulk modulus": 123}, "minus_measured": {"bulk modulus": -101}}, {"method": "vdW-DF-cx", "program": "VASP 6.6.1", "structure_from": "vdW-DF-cx", "calculation": "small strains", "values": {"bulk modulus": 151}, "minus_measured": {"bulk modulus": -73}}, {"method": "vdW-DF2", "program": "VASP 6.6.1", "structure_from": "vdW-DF2", "calculation": "small strains", "values": {"bulk modulus": 93.0}, "minus_measured": {"bulk modulus": -131.0}}, {"method": "vdW-DF3-opt2", "program": "VASP 6.6.1", "structure_from": "vdW-DF3-opt2", "calculation": "small strains", "values": {"bulk modulus": 142}, "minus_measured": {"bulk modulus": -82}}], "meta-GGAs": [{"method": "LAK", "program": "VASP 6.6.1", "structure_from": "LAK", "calculation": "small strains", "values": {"bulk modulus": 128}, "minus_measured": {"bulk modulus": -96}}, {"method": "MS2", "program": "VASP 6.6.1", "structure_from": "MS2", "calculation": "small strains", "values": {"bulk modulus": 157}, "minus_measured": {"bulk modulus": -67}}, {"method": "OFR2", "program": "VASP 6.6.1", "structure_from": "OFR2", "calculation": "small strains", "values": {"bulk modulus": 152}, "minus_measured": {"bulk modulus": -72}}, {"method": "revTPSS", "program": "VASP 6.6.1", "structure_from": "revTPSS", "calculation": "small strains", "values": {"bulk modulus": 149}, "minus_measured": {"bulk modulus": -75}}, {"method": "r²SCAN", "program": "our DFT code", "structure_from": "r²SCAN", "calculation": "small strains", "values": {"bulk modulus": 153}, "minus_measured": {"bulk modulus": -71}, "vCPU_hours": 2.1, "longest_run": "Our DFT code, r²SCAN relaxation in a fixed cell for the elastic constants (12 atoms, 11×11×11 k-mesh, 4 steps): 6.2 min on 16 vCPUs (Intel Xeon)"}, {"method": "r²SCAN", "program": "VASP 6.6.1", "structure_from": "r²SCAN", "calculation": "small strains", "values": {"bulk modulus": 153}, "minus_measured": {"bulk modulus": -71}}, {"method": "r²SCAN+D3", "program": "our DFT code", "structure_from": "r²SCAN+D3", "calculation": "small strains", "values": {"bulk modulus": 160}, "minus_measured": {"bulk modulus": -64}, "vCPU_hours": 3.3, "longest_run": "Our DFT code, r²SCAN+D3 relaxation in a fixed cell for the elastic constants (12 atoms, 12×12×12 k-mesh, 4 steps): 8.3 min on 16 vCPUs (Intel Xeon)"}, {"method": "r²SCAN+D4", "program": "our DFT code", "structure_from": "r²SCAN+D4", "calculation": "small strains", "values": {"bulk modulus": 158}, "minus_measured": {"bulk modulus": -66}, "vCPU_hours": 2.3, "longest_run": "Our DFT code, r²SCAN+D4 relaxation in a fixed cell for the elastic constants (12 atoms, 12×12×12 k-mesh, 4 steps): 5.1 min on 16 vCPUs (Intel Xeon)"}, {"method": "r²SCAN+rVV10", "program": "our DFT code", "structure_from": "r²SCAN+rVV10", "calculation": "small strains", "values": {"bulk modulus": 159}, "minus_measured": {"bulk modulus": -65}, "vCPU_hours": 3.0, "longest_run": "Our DFT code, r²SCAN+rVV10 relaxation in a fixed cell for the elastic constants (12 atoms, 12×12×12 k-mesh, 4 steps): 5.6 min on 16 vCPUs (Intel Xeon)"}, {"method": "r²SCAN, Reuss's bound at 300 K", "program": "Our DFT code; the learned potential PET-OMAD; the learned potential PET-MAD; the learned potential PET-OMat", "structure_from": "r²SCAN", "calculation": "quasi-harmonic phonons", "notes": ["Learned potentials only chose its wavevectors and screened its stability."], "values": {"bulk modulus": 148}, "details": {"bulk modulus": "and 152.7 at 0 K without vibrations"}, "minus_measured": {"bulk modulus": -76}, "vCPU_hours": 3.3, "longest_run": "Our DFT code, r²SCAN single point (24 atoms, 126 k-points): 1.7 min on 16 vCPUs (AMD EPYC)"}, {"method": "SCAN", "program": "VASP 6.6.1", "structure_from": "SCAN", "calculation": "small strains", "values": {"bulk modulus": 162}, "minus_measured": {"bulk modulus": -62}}], "hybrid functionals": [{"method": "B3LYP", "program": "our DFT code", "structure_from": "B3LYP", "calculation": "small strains in a hybrid", "caution": "Some of these results are doubtful; see the notes after them.", "values": {"bulk modulus": 133}, "minus_measured": {"bulk modulus": -91}, "vCPU_hours": 1.3, "longest_run": "Our DFT code, B3LYP relaxation in a fixed cell for the elastic constants (12 atoms, 32 k-points, 6 steps): 2.6 min on 16 vCPUs (AMD EPYC)", "notes_on_the_results": {"notes": ["Our DFT code strained the relaxed crystal in B3LYP. Its stresses aren't corrected for its coarse k-mesh, since r²SCAN's gap is so narrow that a strain may close it."]}}, {"method": "HSE06", "program": "our DFT code", "structure_from": "HSE06", "calculation": "small strains in HSE06", "notes": ["Our DFT code strained the relaxed crystal in HSE06. Its stresses are corrected for a coarse k-mesh by runs of r²SCAN."], "values": {"bulk modulus": 161}, "minus_measured": {"bulk modulus": -63}, "vCPU_hours": 2.6, "longest_run": "Our DFT code, r²SCAN relaxation in a fixed cell for the elastic constants (12 atoms, 10×10×10 k-mesh, 4 steps): 2.6 min on 16 vCPUs (Intel Xeon)"}, {"method": "HSE06+D3", "program": "our DFT code", "structure_from": "HSE06+D3", "calculation": "small strains in HSE06", "notes": ["Our DFT code strained the relaxed crystal in HSE06+D3. Its stresses are corrected for a coarse k-mesh by runs of r²SCAN+rVV10."], "values": {"bulk modulus": 180}, "minus_measured": {"bulk modulus": -44}, "vCPU_hours": 2.1, "longest_run": "Our DFT code, HSE06+D3 relaxation in a fixed cell for the elastic constants (12 atoms, 32 k-points, 3 steps): 3.6 min on 16 vCPUs (Intel Xeon)"}, {"method": "HSEsol", "program": "our DFT code", "structure_from": "HSEsol", "calculation": "small strains in a hybrid", "notes": ["Our DFT code strained the relaxed crystal in HSEsol. Its stresses are corrected for a coarse k-mesh by runs of r²SCAN."], "values": {"bulk modulus": 173}, "minus_measured": {"bulk modulus": -51}, "vCPU_hours": 1.4, "longest_run": "Our DFT code, HSEsol relaxation in a fixed cell for the elastic constants (12 atoms, 32 k-points, 2 steps): 2.4 min on 16 vCPUs (AMD EPYC)"}, {"method": "PBE0", "program": "our DFT code", "structure_from": "PBE0", "calculation": "small strains in a hybrid", "notes": ["Our DFT code strained the relaxed crystal in PBE0. Its stresses are corrected for a coarse k-mesh by runs of r²SCAN."], "values": {"bulk modulus": 162}, "minus_measured": {"bulk modulus": -62}, "vCPU_hours": 2.0, "longest_run": "Our DFT code, r²SCAN relaxation in a fixed cell for the elastic constants (12 atoms, 10×10×10 k-mesh, 4 steps): 1.8 min on 16 vCPUs (AMD EPYC)"}, {"method": "r²SCAN0", "program": "our DFT code", "structure_from": "r²SCAN0", "calculation": "small strains in a hybrid", "notes": ["Our DFT code strained the relaxed crystal in r²SCAN0. Its stresses are corrected for a coarse k-mesh by runs of r²SCAN."], "values": {"bulk modulus": 172}, "minus_measured": {"bulk modulus": -52}, "vCPU_hours": 3.2, "longest_run": "Our DFT code, r²SCAN0 relaxation in a fixed cell for the elastic constants (12 atoms, 32 k-points, 2 steps): 4.7 min on 16 vCPUs (AMD EPYC)"}, {"method": "r²SCANh", "program": "our DFT code", "structure_from": "r²SCANh", "calculation": "small strains in a hybrid", "notes": ["Our DFT code strained the relaxed crystal in r²SCANh. Its stresses are corrected for a coarse k-mesh by runs of r²SCAN."], "values": {"bulk modulus": 160}, "minus_measured": {"bulk modulus": -64}, "vCPU_hours": 2.0, "longest_run": "Our DFT code, r²SCAN relaxation in a fixed cell for the elastic constants (12 atoms, 10×10×10 k-mesh, 4 steps): 99 s on 16 vCPUs (AMD EPYC)"}], "the RPA": [{"method": "RPA", "program": "VASP 6.6.1; our DFT code", "structure_from": "r²SCAN", "calculation": "the RPA on the bulk modulus", "uncertainty_of_the_calculation": {"bulk modulus": 17}, "values": {"bulk modulus": 163}, "minus_measured": {"bulk modulus": -61}}]}, "without_a_value": [{"methods": ["AFQMC on the volume, on r²SCAN in our DFT code"], "why": "Our set-up doesn't run it: The RPA that corrects AFQMC could outlast the 20 hours that a run is given here. That limit goes by the cell's volume and electrons, the number of its symmetry operations, and an estimate of its k-mesh, which changes in steps, so that a slightly larger cell can be within it. It is reached sooner with the d shell of Pt."}]}